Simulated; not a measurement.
{"formula": "ScRh3", "space_group": "Pm-3m", "property": "formation and cohesive energy", "units": {"formation energy": "eV per atom", "cohesive energy": "eV per atom"}, "notes": ["A measured enthalpy of formation is usually for about 298 K, and from the elements in their standard states. It includes zero-point motion and the heat that the compound and its elements take up from 0 K, which a calculated formation energy leaves out.", "The measured volume is a single paper's, mostly at room temperature, and other papers' can differ from it by 1 or 2%.", "The starting structure is a measured one from the Crystallography Open Database, with 4 atoms in the primitive cell.", "Each ground state has the lowest of a few collinear magnetic orders, which needn't be the real crystal's.", "A method without structure_from relaxed the crystal itself. Its time sums all of its runs on this crystal, with any search of magnetic orders. A method with structure_from starts from that ground state, whose runs its time leaves out, and so does one with relaxed_again_from, which then relaxes the crystal by its own method. Runs on elements and free atoms, which many crystals share, are mostly left out too. Machines differ, so like runs' times can differ severalfold. K-points are counted before symmetry."], "measured": [{"quantity": "enthalpy of formation", "value": -0.536, "conditions": "give or take 0.015, by direct synthesis calorimetry, taken here to be of the form with space group Pm-3m", "source": "Selhaoui and Kleppa, Journal of Alloys and Compounds, 1993"}, {"quantity": "cohesive energy", "value": 5.84, "conditions": "as an enthalpy, which we made from the first enthalpy of formation above and the elements' measured enthalpies of atomisation at 298 K", "source": "for the elements, McBride et al., NASA Glenn Coefficients for Calculating Thermodynamic Properties of Individual Species, 2002; Li, A Compendium of Geochemistry, 2000, Table I-2, mostly from the NBS tables of 1982", "remark": "Vibrations, and the free atoms' spin–orbit coupling, usually put such a value below the cohesive energy that is calculated without them, most of all with light or with heavy elements."}], "calculated": {"learned potentials": [{"method": "MACE-MPA-0 (a learned potential that was trained on PBE), at its own relaxed structure and not DFT's", "program": "UPET 0.3.1; MACE 0.3.16; ASE 3.30", "values": {"formation energy": -0.607}, "minus_measured": {"formation energy": -0.071}, "vCPU_hours": 0.45, "longest_run": "The learned potentials MACE-MPA-0, PET-MAD, PET-OMat and PET-OMATPES, relaxation in each (8 atoms): 59 s on 4 vCPUs (AMD EPYC)", "time_is_shared_with": ["PET-MAD", "PET-OMATPES", "PET-OMat"]}, {"method": "PET-MAD (a learned potential that was trained on r²SCAN), at its own relaxed structure and not DFT's", "program": "UPET 0.3.1; MACE 0.3.16; ASE 3.30", "values": {"formation energy": -0.645}, "minus_measured": {"formation energy": -0.109}, "vCPU_hours": 0.45, "longest_run": "The learned potentials MACE-MPA-0, PET-MAD, PET-OMat and PET-OMATPES, relaxation in each (8 atoms): 59 s on 4 vCPUs (AMD EPYC)", "time_is_shared_with": ["PET-OMATPES", "PET-OMat", "MACE-MPA-0"]}, {"method": "PET-OMat (a learned potential that was trained on PBE), at its own relaxed structure and not DFT's", "program": "UPET 0.3.1; MACE 0.3.16; ASE 3.30", "values": {"formation energy": -0.595}, "minus_measured": {"formation energy": -0.059}, "vCPU_hours": 0.45, "longest_run": "The learned potentials MACE-MPA-0, PET-MAD, PET-OMat and PET-OMATPES, relaxation in each (8 atoms): 59 s on 4 vCPUs (AMD EPYC)", "time_is_shared_with": ["PET-MAD", "PET-OMATPES", "MACE-MPA-0"]}, {"method": "PET-OMATPES (a learned potential that was trained on r²SCAN), at its own relaxed structure and not DFT's", "program": "UPET 0.3.1; MACE 0.3.16; ASE 3.30", "values": {"formation energy": -0.637}, "minus_measured": {"formation energy": -0.101}, "vCPU_hours": 0.45, "longest_run": "The learned potentials MACE-MPA-0, PET-MAD, PET-OMat and PET-OMATPES, relaxation in each (8 atoms): 59 s on 4 vCPUs (AMD EPYC)", "time_is_shared_with": ["PET-MAD", "PET-OMat", "MACE-MPA-0"]}], "the local density approximation": [{"method": "LDA", "program": "our DFT code", "notes": ["Its PAW files were made for PBE, and in tests two programs' LDA formation energies typically differed by 0.01 eV per atom, and by 0.02 in oxides."], "values": {"formation energy": -0.62}, "minus_measured": {"formation energy": -0.084}, "volume_above_measured_percent": -4.7, "magnetic_order": "none", "vCPU_hours": 0.27, "longest_run": "Our DFT code, LDA single point (8 atoms, 432 k-points, spin-polarised, light settings): 26 s on 4 vCPUs (Intel Xeon)"}], "GGAs": [{"method": "AM05", "program": "VASP 6.6.1", "values": {"formation energy": -0.571}, "minus_measured": {"formation energy": -0.035}, "volume_above_measured_percent": -2.6, "magnetic_order": "none"}, {"method": "BLYP", "program": "our DFT code", "values": {"formation energy": -0.68}, "minus_measured": {"formation energy": -0.144}, "volume_above_measured_percent": 7.0, "magnetic_order": "none", "vCPU_hours": 0.25, "longest_run": "Our DFT code, BLYP single point (8 atoms, 7×7×7 k-mesh, spin-polarised, light settings): 28 s on 4 vCPUs (Intel Xeon)"}, {"method": "PBE", "program": "VASP 6.6.1", "values": {"formation energy": -0.6}, "minus_measured": {"formation energy": -0.064}, "volume_above_measured_percent": 2.0, "magnetic_order": "none"}, {"method": "PBE", "program": "our DFT code", "values": {"formation energy": -0.6}, "minus_measured": {"formation energy": -0.064}, "volume_above_measured_percent": 2.0, "magnetic_order": "none", "vCPU_hours": 0.17, "longest_run": "Our DFT code, PBE single point with band energies (4 atoms, 686 k-points, bands at 140 k-points): 22 s on 4 vCPUs (Intel Xeon)"}, {"method": "PBEsol", "program": "our DFT code", "values": {"formation energy": -0.594}, "minus_measured": {"formation energy": -0.058}, "volume_above_measured_percent": -2.2, "magnetic_order": "none", "vCPU_hours": 0.27, "longest_run": "Our DFT code, PBEsol single point (8 atoms, 432 k-points, spin-polarised, light settings): 33 s on 4 vCPUs (Intel Xeon)"}, {"method": "PBEsol", "program": "VASP 6.6.1", "values": {"formation energy": -0.594}, "minus_measured": {"formation energy": -0.058}, "volume_above_measured_percent": -2.2, "magnetic_order": "none"}, {"method": "revPBE", "program": "our DFT code", "notes": ["Its formation energy is from hcp Sc (space group P6_3/mmc, ferromagnetic in revPBE, unlike the real metal) and fcc Rh (space group Fm-3m)."], "values": {"formation energy": -0.59}, "minus_measured": {"formation energy": -0.054}, "volume_above_measured_percent": 3.7, "magnetic_order": "none", "vCPU_hours": 0.25, "longest_run": "Our DFT code, revPBE single point (8 atoms, 432 k-points, spin-polarised, light settings): 27 s on 4 vCPUs (Intel Xeon)"}, {"method": "RPBE", "program": "our DFT code", "notes": ["Its formation energy is from hcp Sc (space group P6_3/mmc, ferromagnetic in RPBE, unlike the real metal) and fcc Rh (space group Fm-3m)."], "values": {"formation energy": -0.587}, "minus_measured": {"formation energy": -0.051}, "volume_above_measured_percent": 4.3, "magnetic_order": "none", "vCPU_hours": 0.25, "longest_run": "Our DFT code, RPBE single point (8 atoms, 432 k-points, spin-polarised, light settings): 41 s on 4 vCPUs (Intel Xeon)"}], "GGAs with dispersion forces": [{"method": "BEEF-vdW", "program": "VASP 6.6.1", "notes": ["Its formation energy is from hcp Sc (space group P6_3/mmc, ferromagnetic in BEEF-vdW, unlike the real metal) and fcc Rh (space group Fm-3m)."], "values": {"formation energy": -0.627}, "minus_measured": {"formation energy": -0.091}, "volume_above_measured_percent": 3.5, "magnetic_order": "none"}, {"method": "optB86b-vdW", "program": "VASP 6.6.1", "values": {"formation energy": -0.624}, "minus_measured": {"formation energy": -0.088}, "volume_above_measured_percent": -0.3, "magnetic_order": "none"}, {"method": "optB88-vdW", "program": "VASP 6.6.1", "values": {"formation energy": -0.659}, "minus_measured": {"formation energy": -0.123}, "volume_above_measured_percent": 1.6, "magnetic_order": "none"}, {"method": "PBE+D3", "program": "our DFT code", "values": {"formation energy": -0.628}, "minus_measured": {"formation energy": -0.092}, "volume_above_measured_percent": -1.5, "magnetic_order": "none", "vCPU_hours": 0.25, "longest_run": "Our DFT code, PBE+D3 single point (8 atoms, 432 k-points, spin-polarised, light settings): 24 s on 4 vCPUs (Intel Xeon)"}, {"method": "rev-vdW-DF2", "program": "VASP 6.6.1", "values": {"formation energy": -0.625}, "minus_measured": {"formation energy": -0.089}, "volume_above_measured_percent": -0.1, "magnetic_order": "none"}, {"method": "revPBE+D3", "program": "our DFT code", "values": {"formation energy": -0.641}, "minus_measured": {"formation energy": -0.105}, "volume_above_measured_percent": -3.1, "magnetic_order": "none", "vCPU_hours": 0.27, "longest_run": "Our DFT code, revPBE+D3 single point (8 atoms, 432 k-points, spin-polarised, light settings): 23 s on 4 vCPUs (Intel Xeon)"}, {"method": "rVV10", "program": "VASP 6.6.1", "values": {"formation energy": -0.619}, "minus_measured": {"formation energy": -0.083}, "volume_above_measured_percent": 4.4, "magnetic_order": "none"}, {"method": "vdW-DF-cx", "program": "VASP 6.6.1", "values": {"formation energy": -0.612}, "minus_measured": {"formation energy": -0.076}, "volume_above_measured_percent": -1.7, "magnetic_order": "none"}, {"method": "vdW-DF2", "program": "VASP 6.6.1", "values": {"formation energy": -0.686}, "minus_measured": {"formation energy": -0.15}, "volume_above_measured_percent": 10.3, "magnetic_order": "none"}, {"method": "vdW-DF3-opt2", "program": "VASP 6.6.1", "values": {"formation energy": -0.626}, "minus_measured": {"formation energy": -0.09}, "volume_above_measured_percent": -0.4, "magnetic_order": "none"}, {"method": "BEEF-vdW, with its ensemble's spread", "program": "VASP 6.6.1", "relaxed_again_from": "r²SCAN", "uncertainty_of_the_calculation": {"formation energy": 0.09}, "values": {"formation energy": -0.627}, "minus_measured": {"formation energy": -0.091}}], "meta-GGAs": [{"method": "LAK", "program": "VASP 6.6.1", "notes": ["Its formation energy is from hcp Sc (space group P6_3/mmc, ferromagnetic in LAK, unlike the real metal) and fcc Rh (space group Fm-3m)."], "values": {"formation energy": -0.634}, "minus_measured": {"formation energy": -0.098}, "volume_above_measured_percent": 4.9, "magnetic_order": "none"}, {"method": "MS2", "program": "VASP 6.6.1", "notes": ["Its formation energy is from hcp Sc (space group P6_3/mmc, ferromagnetic in MS2, unlike the real metal) and fcc Rh (space group Fm-3m)."], "values": {"formation energy": -0.596}, "minus_measured": {"formation energy": -0.06}, "volume_above_measured_percent": -1.1, "magnetic_order": "none"}, {"method": "revTPSS", "program": "VASP 6.6.1", "notes": ["In our tests this functional took one or more elements, which it isn't run on, to energies that seem too low by over 0.1 eV per atom. A compound could do the same."], "values": {"formation energy": -0.579}, "minus_measured": {"formation energy": -0.043}, "volume_above_measured_percent": -1.7, "magnetic_order": "none"}, {"method": "r²SCAN", "program": "our DFT code", "notes": ["Its formation energy is from hcp Sc (space group P6_3/mmc, ferromagnetic in r²SCAN, unlike the real metal; the moments lower it by about 40 meV per atom) and fcc Rh (space group Fm-3m)."], "values": {"formation energy": -0.646, "cohesive energy": 5.73}, "minus_measured": {"formation energy": -0.11, "cohesive energy": -0.11}, "volume_above_measured_percent": -0.3, "magnetic_order": "none", "vCPU_hours": 0.34, "longest_run": "Our DFT code, r²SCAN single point (8 atoms, 432 k-points, spin-polarised, light settings): 58 s on 4 vCPUs (Intel Xeon)"}, {"method": "r²SCAN", "program": "VASP 6.6.1", "notes": ["Its formation energy is from hcp Sc (space group P6_3/mmc, ferromagnetic in r²SCAN, unlike the real metal; the moments lower it by about 40 meV per atom) and fcc Rh (space group Fm-3m)."], "values": {"formation energy": -0.648, "cohesive energy": 5.72}, "minus_measured": {"formation energy": -0.112, "cohesive energy": -0.12}, "volume_above_measured_percent": -0.2, "magnetic_order": "none"}, {"method": "r²SCAN", "program": "ABINIT 10.8.3", "notes": ["Its formation energy is from hcp Sc (space group P6_3/mmc, ferromagnetic in r²SCAN, unlike the real metal; the moments lower it by about 40 meV per atom) and fcc Rh (space group Fm-3m)."], "values": {"formation energy": -0.649}, "minus_measured": {"formation energy": -0.113}, "volume_above_measured_percent": 0.0, "magnetic_order": "none"}, {"method": "r²SCAN+D3", "program": "our DFT code", "notes": ["Its formation energy is from hcp Sc (space group P6_3/mmc, ferromagnetic in r²SCAN+D3, unlike the real metal; the moments lower it by about 40 meV per atom) and fcc Rh (space group Fm-3m)."], "values": {"formation energy": -0.661}, "minus_measured": {"formation energy": -0.125}, "volume_above_measured_percent": -1.8, "magnetic_order": "none", "vCPU_hours": 0.35, "longest_run": "Our DFT code, r²SCAN+D3 single point (8 atoms, 432 k-points, spin-polarised, light settings): 56 s on 4 vCPUs (Intel Xeon)"}, {"method": "r²SCAN+D4", "program": "our DFT code", "notes": ["Its formation energy is from hcp Sc (space group P6_3/mmc, ferromagnetic in r²SCAN+D4, unlike the real metal; the moments lower it by about 40 meV per atom) and fcc Rh (space group Fm-3m)."], "values": {"formation energy": -0.645}, "minus_measured": {"formation energy": -0.109}, "volume_above_measured_percent": -1.3, "magnetic_order": "none", "vCPU_hours": 0.34, "longest_run": "Our DFT code, r²SCAN+D4 single point (8 atoms, 432 k-points, spin-polarised, light settings): 55 s on 4 vCPUs (Intel Xeon)"}, {"method": "r²SCAN+rVV10", "program": "our DFT code", "notes": ["Its formation energy is from hcp Sc (space group P6_3/mmc, ferromagnetic in r²SCAN+rVV10, unlike the real metal; the moments lower it by about 40 meV per atom) and fcc Rh (space group Fm-3m)."], "values": {"formation energy": -0.638, "cohesive energy": 6.06}, "minus_measured": {"formation energy": -0.102, "cohesive energy": 0.22}, "volume_above_measured_percent": -1.3, "magnetic_order": "none", "vCPU_hours": 0.38, "longest_run": "Our DFT code, r²SCAN+rVV10 single point (8 atoms, 432 k-points, spin-polarised, light settings): 60 s on 4 vCPUs (Intel Xeon)"}, {"method": "SCAN", "program": "VASP 6.6.1", "notes": ["Its formation energy is from hcp Sc (space group P6_3/mmc, ferromagnetic in SCAN, unlike the real metal) and fcc Rh (space group Fm-3m)."], "values": {"formation energy": -0.669}, "minus_measured": {"formation energy": -0.133}, "volume_above_measured_percent": -1.4, "magnetic_order": "none"}], "hybrid functionals": [{"method": "B3LYP", "program": "our DFT code", "notes": ["Its formation energy is from hcp Sc (space group P6_3/mmc, ferromagnetic in the lowest state that our search found in B3LYP, unlike the real metal) and fcc Rh (space group Fm-3m)."], "values": {"formation energy": -0.836}, "minus_measured": {"formation energy": -0.3}, "volume_above_measured_percent": 3.1, "magnetic_order": "none", "vCPU_hours": 2.2, "longest_run": "Our DFT code, B3LYP relaxation (4 atoms, 500 k-points, 5 steps): 4.9 min on 16 vCPUs (Intel Xeon)"}, {"method": "HSE06", "program": "our DFT code", "notes": ["Its formation energy is from hcp Sc (space group P6_3/mmc, ferromagnetic in the lowest state that our search found in HSE06, unlike the real metal; the moments lower it by about 60 meV per atom) and fcc Rh (space group Fm-3m)."], "values": {"formation energy": -0.757}, "minus_measured": {"formation energy": -0.221}, "volume_above_measured_percent": -1.3, "magnetic_order": "none", "vCPU_hours": 1.2, "longest_run": "Our DFT code, HSE06 relaxation (4 atoms, 500 k-points, 4 steps): 1.9 min on 16 vCPUs (Intel Xeon)"}, {"method": "HSE06", "program": "VASP 6.6.1", "values": {"formation energy": -0.73}, "minus_measured": {"formation energy": -0.194}, "volume_above_measured_percent": -1.1, "magnetic_order": "ferromagnetic, too faint to trust", "notes_on_the_results": {"notes": ["Its formation energy is from hcp Sc (space group P6_3/mmc, ferromagnetic in the lowest state that our search found in HSE06, unlike the real metal; the moments lower it by about 60 meV per atom) and fcc Rh (space group Fm-3m, ferromagnetic in the lowest state that our search found in HSE06, unlike the real metal)."]}}, {"method": "HSE06+D3", "program": "our DFT code", "notes": ["Its formation energy is from hcp Sc (space group P6_3/mmc, ferromagnetic in the lowest state that our search found in HSE06+D3, unlike the real metal; the moments lower it by about 60 meV per atom) and fcc Rh (space group Fm-3m)."], "values": {"formation energy": -0.804}, "minus_measured": {"formation energy": -0.268}, "volume_above_measured_percent": -5.5, "magnetic_order": "none", "vCPU_hours": 1.1, "longest_run": "Our DFT code, HSE06+D3 relaxation (4 atoms, 500 k-points, 5 steps): 83 s on 16 vCPUs (AMD EPYC)"}, {"method": "HSEsol", "program": "our DFT code", "notes": ["Its formation energy is from hcp Sc (space group P6_3/mmc, ferromagnetic in the lowest state that our search found in HSEsol, unlike the real metal) and fcc Rh (space group Fm-3m)."], "values": {"formation energy": -0.761}, "minus_measured": {"formation energy": -0.225}, "volume_above_measured_percent": -3.9, "magnetic_order": "none", "vCPU_hours": 0.93, "longest_run": "Our DFT code, r²SCAN single point (8 atoms, 432 k-points, spin-polarised, light settings): 58 s on 4 vCPUs (Intel Xeon)"}, {"method": "PBE0", "program": "our DFT code", "notes": ["Its formation energy is from hcp Sc (space group P6_3/mmc, ferromagnetic in the lowest state that our search found in PBE0, unlike the real metal) and fcc Rh (space group Fm-3m)."], "values": {"formation energy": -0.777}, "minus_measured": {"formation energy": -0.241}, "volume_above_measured_percent": -1.2, "magnetic_order": "none", "vCPU_hours": 2.9, "longest_run": "Our DFT code, PBE0 single point (4 atoms, 500 k-points, spin-polarised): 5.0 min on 16 vCPUs (Intel Xeon)"}, {"method": "r²SCAN0", "program": "our DFT code", "notes": ["Its formation energy is from hcp Sc (space group P6_3/mmc, ferromagnetic in the lowest state that our search found in r²SCAN0, unlike the real metal) and fcc Rh (space group Fm-3m)."], "values": {"formation energy": -0.816}, "minus_measured": {"formation energy": -0.28}, "volume_above_measured_percent": -2.5, "magnetic_order": "none", "vCPU_hours": 1.5, "longest_run": "Our DFT code, r²SCAN0 single point (4 atoms, 500 k-points): 99 s on 16 vCPUs (Intel Xeon)"}, {"method": "r²SCANh", "program": "our DFT code", "notes": ["Its formation energy is from hcp Sc (space group P6_3/mmc, ferromagnetic in the lowest state that our search found in r²SCANh, unlike the real metal; the moments lower it by about 75 meV per atom) and fcc Rh (space group Fm-3m)."], "values": {"formation energy": -0.717}, "minus_measured": {"formation energy": -0.181}, "volume_above_measured_percent": -1.3, "magnetic_order": "none", "vCPU_hours": 1.6, "longest_run": "Our DFT code, r²SCANh single point (4 atoms, 500 k-points, spin-polarised): 2.0 min on 16 vCPUs (Intel Xeon)"}], "the RPA": [{"method": "RPA", "program": "VASP 6.6.1", "structure_from": "r²SCAN", "uncertainty_of_the_calculation": {"formation energy": 0.03, "cohesive energy": 0.21}, "notes": ["The RPA's orbitals, r²SCAN's and not PBEsol's, were chosen here partly because they matched measured energies and volumes slightly better, in tests that may have included this crystal."], "values": {"formation energy": -0.6, "cohesive energy": 5.82}, "minus_measured": {"formation energy": -0.06, "cohesive energy": -0.02}}]}, "without_a_value": [{"methods": ["r²SCAN-L in VASP"], "why": "Our set-up doesn't run it."}, {"methods": ["OFR2 in VASP"], "why": "Our set-up doesn't run it."}, {"methods": ["AFQMC on cohesion, on r²SCAN in our DFT code"], "why": "Our set-up doesn't run it: As it's set up here, AFQMC walks closed shells at one k-point, so it takes only an insulator without moments, and this crystal isn't one."}, {"methods": ["diffusion Monte Carlo on cohesion, on r²SCAN in our DFT code"], "why": "Our set-up doesn't run it: As it's set up here, diffusion Monte Carlo takes only an insulator without moments, and this crystal isn't one."}]}